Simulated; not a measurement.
{"formula": "KNO3", "space_group": "Pnma", "property": "formation and cohesive energy", "units": {"formation energy": "eV per atom", "cohesive energy": "eV per atom"}, "notes": ["A measured enthalpy of formation is usually for about 298 K, and from the elements in their standard states. It includes zero-point motion and the heat that the compound and its elements take up from 0 K, which a calculated formation energy leaves out.", "The measured volume is a single paper's, mostly at room temperature, and other papers' can differ from it by 1 or 2%.", "The starting structure is a measured one from the Crystallography Open Database, with 20 atoms in the primitive cell.", "A method without structure_from relaxed the crystal itself. Its time sums all of its runs on this crystal, with any search of magnetic orders. A method with structure_from starts from that ground state, whose runs its time leaves out, and so does one with relaxed_again_from, which then relaxes the crystal by its own method. Runs on elements and free atoms, which many crystals share, are mostly left out too. Machines differ, so like runs' times can differ severalfold. K-points are counted before symmetry."], "measured": [{"quantity": "enthalpy of formation", "value": -1.025, "conditions": "at 298 K, from a table of recommended values, taken here to be of the form with space group Pnma", "source": "assessed by Wagman et al., NBS Technical Note 270-8, 1981"}, {"quantity": "cohesive energy", "value": 3.74, "conditions": "as an enthalpy, which we made from the first enthalpy of formation above and the elements' measured enthalpies of atomisation at 298 K", "source": "for the elements, Cox et al., CODATA Key Values for Thermodynamics, 1989", "remark": "Vibrations, and the free atoms' spin–orbit coupling, usually put such a value below the cohesive energy that is calculated without them, most of all with light or with heavy elements."}], "calculated": {"the local density approximation": [{"method": "LDA", "program": "dft", "notes": ["Its PAW files were made for PBE, and in tests two programs' LDA formation energies typically differed by 0.01 eV per atom, and by 0.02 in oxides."], "values": {"formation energy": -1.337}, "minus_measured": {"formation energy": -0.312}, "volume_above_measured_percent": -12.5, "vCPU_hours": 0.04, "longest_run": "LDA relaxation (20 atoms, 36 k-points, 8 steps): 9 s on 4 vCPUs (AMD EPYC)"}], "GGAs": [{"method": "BLYP", "program": "dft", "values": {"formation energy": -0.945}, "minus_measured": {"formation energy": 0.08}, "volume_above_measured_percent": 10.5, "vCPU_hours": 0.076, "longest_run": "BLYP relaxation (20 atoms, 36 k-points, 8 steps): 10 s on 4 vCPUs (AMD EPYC)"}, {"method": "PBE", "program": "dft", "values": {"formation energy": -1.009}, "minus_measured": {"formation energy": 0.016}, "volume_above_measured_percent": 6.6, "vCPU_hours": 0.076, "longest_run": "PBE relaxation (20 atoms, 36 k-points, 8 steps): 10 s on 4 vCPUs (AMD EPYC)"}, {"method": "PBEsol", "program": "dft", "values": {"formation energy": -1.108}, "minus_measured": {"formation energy": -0.083}, "volume_above_measured_percent": -1.3, "vCPU_hours": 0.076, "longest_run": "PBEsol single point with band energies (20 atoms, 36 k-points, bands at 73 k-points): 10 s on 16 vCPUs (Intel Xeon)"}, {"method": "revPBE", "program": "dft", "values": {"formation energy": -0.894}, "minus_measured": {"formation energy": 0.131}, "volume_above_measured_percent": 18.4, "vCPU_hours": 0.069, "longest_run": "revPBE relaxation (20 atoms, 36 k-points, 9 steps): 12 s on 4 vCPUs (AMD EPYC)"}, {"method": "RPBE", "program": "dft", "values": {"formation energy": -0.896}, "minus_measured": {"formation energy": 0.129}, "volume_above_measured_percent": 19.2, "vCPU_hours": 0.11, "longest_run": "RPBE single point with band energies (20 atoms, 24 k-points, bands at 57 k-points): 16 s on 16 vCPUs (Intel Xeon)"}], "GGAs with dispersion forces": [{"method": "PBE+D3", "program": "dft", "values": {"formation energy": -1.077}, "minus_measured": {"formation energy": -0.052}, "volume_above_measured_percent": 0.3, "vCPU_hours": 0.083, "longest_run": "PBE+D3 single point with band energies (20 atoms, 36 k-points, bands at 73 k-points): 11 s on 16 vCPUs (Intel Xeon)"}, {"method": "revPBE+D3", "program": "dft", "values": {"formation energy": -1.017}, "minus_measured": {"formation energy": 0.008}, "volume_above_measured_percent": 4.4, "vCPU_hours": 0.068, "longest_run": "revPBE+D3 relaxation (20 atoms, 36 k-points, 8 steps): 10 s on 4 vCPUs (AMD EPYC)"}], "meta-GGAs": [{"method": "r²SCAN", "program": "dft", "values": {"formation energy": -1.059, "cohesive energy": 3.89}, "minus_measured": {"formation energy": -0.034, "cohesive energy": 0.15}, "volume_above_measured_percent": -2.7, "vCPU_hours": 0.079, "longest_run": "r²SCAN single point (20 atoms, 36 k-points, spin-polarised): 9 s on 4 vCPUs (AMD EPYC)"}, {"method": "r²SCAN+D3", "program": "dft", "values": {"formation energy": -1.095}, "minus_measured": {"formation energy": -0.07}, "volume_above_measured_percent": -5.2, "vCPU_hours": 0.13, "longest_run": "r²SCAN+D3 single point with band energies (20 atoms, 36 k-points, bands at 73 k-points): 17 s on 16 vCPUs (Intel Xeon)"}, {"method": "r²SCAN+D4", "program": "dft", "values": {"formation energy": -1.088}, "minus_measured": {"formation energy": -0.063}, "volume_above_measured_percent": -4.5, "vCPU_hours": 0.14, "longest_run": "r²SCAN+D4 single point with band energies (20 atoms, 36 k-points, bands at 73 k-points): 19 s on 16 vCPUs (Intel Xeon)"}, {"method": "r²SCAN+rVV10", "program": "dft", "values": {"formation energy": -1.109, "cohesive energy": 3.96}, "minus_measured": {"formation energy": -0.084, "cohesive energy": 0.22}, "volume_above_measured_percent": -6.7, "vCPU_hours": 0.22, "longest_run": "r²SCAN+rVV10 relaxation (20 atoms, 36 k-points, 8 steps): 20 s on 16 vCPUs (Intel Xeon)"}], "hybrid functionals": [{"method": "B3LYP", "program": "dft", "values": {"formation energy": -0.968}, "minus_measured": {"formation energy": 0.057}, "volume_above_measured_percent": 5.6, "vCPU_hours": 0.41, "longest_run": "B3LYP relaxation (20 atoms, 12 k-points, 7 steps): 34 s on 16 vCPUs (Intel Xeon)"}, {"method": "HSE06", "program": "dft", "values": {"formation energy": -0.983}, "minus_measured": {"formation energy": 0.042}, "volume_above_measured_percent": 3.3, "vCPU_hours": 0.27, "longest_run": "HSE06 relaxation (20 atoms, 12 k-points, 8 steps): 29 s on 16 vCPUs (AMD EPYC)"}, {"method": "HSE06+D3", "program": "dft", "values": {"formation energy": -1.056}, "minus_measured": {"formation energy": -0.031}, "volume_above_measured_percent": -3.2, "vCPU_hours": 0.54, "longest_run": "HSE06+D3 relaxation (20 atoms, 12 k-points, 7 steps): 48 s on 16 vCPUs (AMD EPYC)"}, {"method": "HSEsol", "program": "dft", "values": {"formation energy": -1.063}, "minus_measured": {"formation energy": -0.038}, "volume_above_measured_percent": -2.7, "vCPU_hours": 0.61, "longest_run": "HSEsol relaxation (20 atoms, 12 k-points, 6 steps): 83 s on 16 vCPUs (AMD EPYC)"}, {"method": "PBE0", "program": "dft", "values": {"formation energy": -0.985}, "minus_measured": {"formation energy": 0.04}, "volume_above_measured_percent": 3.2, "vCPU_hours": 0.47, "longest_run": "PBE0 relaxation (20 atoms, 12 k-points, 8 steps): 70 s on 16 vCPUs (Intel Xeon)"}, {"method": "r²SCAN0", "program": "dft", "values": {"formation energy": -1.013}, "minus_measured": {"formation energy": 0.012}, "volume_above_measured_percent": -3.1, "vCPU_hours": 0.32, "longest_run": "r²SCAN0 relaxation (20 atoms, 12 k-points, 6 steps): 33 s on 16 vCPUs (Intel Xeon)"}, {"method": "r²SCANh", "program": "dft", "values": {"formation energy": -1.039}, "minus_measured": {"formation energy": -0.014}, "volume_above_measured_percent": -2.9, "vCPU_hours": 0.21, "longest_run": "r²SCANh relaxation (20 atoms, 12 k-points, 5 steps): 18 s on 16 vCPUs (AMD EPYC)"}]}}